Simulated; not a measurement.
{"formula": "La3LuSe6", "space_group": "Pnnm", "property": "cell", "units": {"volume": "Å³ per atom", "a": "Å", "b": "Å", "c": "Å"}, "notes": ["The measured volume is a single paper's, mostly at room temperature, and other papers' can differ from it by 1 or 2%.", "A calculated cell leaves out zero-point and thermal expansion, unless its method names them.", "The starting structure is a measured one from the Crystallography Open Database, with 40 atoms in the primitive cell.", "A method without structure_from relaxed the crystal itself. Its time sums all of its runs on this crystal, with any search of magnetic orders. A method with structure_from starts from that ground state, whose runs its time leaves out, and so does one with relaxed_again_from, which then relaxes the crystal by its own method. Runs on elements and free atoms, which many crystals share, are mostly left out too. Machines differ, so like runs' times can differ severalfold. K-points are counted before symmetry."], "measured": [{"quantity": "volume", "value": 26.68, "conditions": "at 193 K", "source": "Jin et al., Inorganic Chemistry, 2007; COD 4338937"}, {"quantity": "a", "value": 14.62, "conditions": "at 193 K", "source": "Jin et al., Inorganic Chemistry, 2007; COD 4338937"}, {"quantity": "b", "value": 17.574, "conditions": "at 193 K", "source": "Jin et al., Inorganic Chemistry, 2007; COD 4338937"}, {"quantity": "c", "value": 4.154, "conditions": "at 193 K", "source": "Jin et al., Inorganic Chemistry, 2007; COD 4338937"}], "calculated": {"the local density approximation": [{"method": "LDA", "program": "our DFT code", "values": {"volume": 25.51, "a": 14.4, "b": 17.294, "c": 4.097}, "minus_measured": {"volume": -1.17, "a": -0.22, "b": -0.28, "c": -0.057}, "volume_above_measured_percent": -4.4, "vCPU_hours": 1.7, "longest_run": "Our DFT code, LDA single point with band energies (40 atoms, 24 k-points, bands at 48 k-points): 2.8 min on 16 vCPUs (AMD EPYC)"}], "GGAs": [{"method": "AM05", "program": "VASP 6.6.1", "values": {"volume": 26.38, "a": 14.558, "b": 17.513, "c": 4.139}, "minus_measured": {"volume": -0.3, "a": -0.062, "b": -0.061, "c": -0.015}, "volume_above_measured_percent": -1.1}, {"method": "BLYP", "program": "our DFT code", "values": {"volume": 29.26, "a": 15.101, "b": 18.168, "c": 4.266}, "minus_measured": {"volume": 2.58, "a": 0.481, "b": 0.594, "c": 0.112}, "volume_above_measured_percent": 9.7, "vCPU_hours": 0.76, "longest_run": "Our DFT code, BLYP single point (40 atoms, 8 k-points, spin-polarised): 57 s on 4 vCPUs (AMD EPYC)"}, {"method": "PBE", "program": "VASP 6.6.1", "values": {"volume": 27.57, "a": 14.77, "b": 17.812, "c": 4.192}, "minus_measured": {"volume": 0.89, "a": 0.15, "b": 0.238, "c": 0.038}, "volume_above_measured_percent": 3.3}, {"method": "PBE", "program": "our DFT code", "values": {"volume": 27.54, "a": 14.773, "b": 17.792, "c": 4.192}, "minus_measured": {"volume": 0.86, "a": 0.153, "b": 0.218, "c": 0.038}, "volume_above_measured_percent": 3.2, "vCPU_hours": 0.71, "longest_run": "Our DFT code, PBE single point (40 atoms, 8 k-points, spin-polarised): 56 s on 4 vCPUs (AMD EPYC)"}, {"method": "PBEsol", "program": "our DFT code", "values": {"volume": 26.21, "a": 14.527, "b": 17.464, "c": 4.132}, "minus_measured": {"volume": -0.47, "a": -0.093, "b": -0.11, "c": -0.022}, "volume_above_measured_percent": -1.8, "vCPU_hours": 0.85, "longest_run": "Our DFT code, PBEsol single point with band energies (40 atoms, 24 k-points, bands at 68 k-points): 60 s on 16 vCPUs (AMD EPYC)"}, {"method": "PBEsol", "program": "VASP 6.6.1", "values": {"volume": 26.23, "a": 14.534, "b": 17.471, "c": 4.133}, "minus_measured": {"volume": -0.45, "a": -0.086, "b": -0.103, "c": -0.021}, "volume_above_measured_percent": -1.7}, {"method": "revPBE", "program": "our DFT code", "values": {"volume": 28.21, "a": 14.898, "b": 17.937, "c": 4.222}, "minus_measured": {"volume": 1.53, "a": 0.278, "b": 0.363, "c": 0.068}, "volume_above_measured_percent": 5.7, "vCPU_hours": 0.73, "longest_run": "Our DFT code, revPBE single point with band energies (40 atoms, 24 k-points, bands at 51 k-points): 59 s on 16 vCPUs (AMD EPYC)"}, {"method": "RPBE", "program": "our DFT code", "values": {"volume": 28.47, "a": 14.949, "b": 17.992, "c": 4.234}, "minus_measured": {"volume": 1.79, "a": 0.329, "b": 0.418, "c": 0.08}, "volume_above_measured_percent": 6.7, "vCPU_hours": 0.69, "longest_run": "Our DFT code, RPBE single point (40 atoms, 8 k-points, spin-polarised): 56 s on 4 vCPUs (AMD EPYC)"}], "GGAs with dispersion forces": [{"method": "BEEF-vdW", "program": "VASP 6.6.1", "values": {"volume": 28.03, "a": 14.865, "b": 17.904, "c": 4.212}, "minus_measured": {"volume": 1.35, "a": 0.245, "b": 0.33, "c": 0.058}, "volume_above_measured_percent": 5.0}, {"method": "optB86b-vdW", "program": "VASP 6.6.1", "values": {"volume": 26.88, "a": 14.652, "b": 17.632, "c": 4.161}, "minus_measured": {"volume": 0.2, "a": 0.032, "b": 0.058, "c": 0.007}, "volume_above_measured_percent": 0.7}, {"method": "optB88-vdW", "program": "VASP 6.6.1", "values": {"volume": 27.37, "a": 14.744, "b": 17.756, "c": 4.182}, "minus_measured": {"volume": 0.69, "a": 0.124, "b": 0.182, "c": 0.028}, "volume_above_measured_percent": 2.6}, {"method": "PBE+D3", "program": "our DFT code", "values": {"volume": 26.46, "a": 14.579, "b": 17.526, "c": 4.142}, "minus_measured": {"volume": -0.22, "a": -0.041, "b": -0.048, "c": -0.012}, "volume_above_measured_percent": -0.8, "vCPU_hours": 1.1, "longest_run": "Our DFT code, PBE+D3 single point with band energies (40 atoms, 24 k-points, bands at 68 k-points): 1.8 min on 16 vCPUs (AMD EPYC)"}, {"method": "rev-vdW-DF2", "program": "VASP 6.6.1", "values": {"volume": 26.91, "a": 14.66, "b": 17.637, "c": 4.163}, "minus_measured": {"volume": 0.23, "a": 0.04, "b": 0.063, "c": 0.009}, "volume_above_measured_percent": 0.8}, {"method": "revPBE+D3", "program": "our DFT code", "values": {"volume": 26.13, "a": 14.524, "b": 17.448, "c": 4.124}, "minus_measured": {"volume": -0.55, "a": -0.096, "b": -0.126, "c": -0.03}, "volume_above_measured_percent": -2.1, "vCPU_hours": 1.0, "longest_run": "Our DFT code, revPBE+D3 relaxation (40 atoms, 16 k-points, 6 steps): 73 s on 16 vCPUs (Intel Xeon)"}, {"method": "rVV10", "program": "VASP 6.6.1", "values": {"volume": 28.06, "a": 14.86, "b": 17.913, "c": 4.216}, "minus_measured": {"volume": 1.38, "a": 0.24, "b": 0.339, "c": 0.062}, "volume_above_measured_percent": 5.1}, {"method": "vdW-DF-cx", "program": "VASP 6.6.1", "values": {"volume": 26.43, "a": 14.579, "b": 17.507, "c": 4.142}, "minus_measured": {"volume": -0.25, "a": -0.041, "b": -0.067, "c": -0.012}, "volume_above_measured_percent": -0.9}, {"method": "vdW-DF2", "program": "VASP 6.6.1", "values": {"volume": 29.84, "a": 15.183, "b": 18.314, "c": 4.293}, "minus_measured": {"volume": 3.16, "a": 0.563, "b": 0.74, "c": 0.139}, "volume_above_measured_percent": 11.8}, {"method": "vdW-DF3-opt2", "program": "VASP 6.6.1", "values": {"volume": 26.78, "a": 14.631, "b": 17.611, "c": 4.157}, "minus_measured": {"volume": 0.1, "a": 0.011, "b": 0.037, "c": 0.003}, "volume_above_measured_percent": 0.4}], "meta-GGAs": [{"method": "LAK", "program": "VASP 6.6.1", "values": {"volume": 28.61, "a": 14.987, "b": 18.034, "c": 4.234}, "minus_measured": {"volume": 1.93, "a": 0.367, "b": 0.46, "c": 0.08}, "volume_above_measured_percent": 7.2}, {"method": "r²SCAN", "program": "our DFT code", "values": {"volume": 27.43, "a": 14.762, "b": 17.763, "c": 4.185}, "minus_measured": {"volume": 0.75, "a": 0.142, "b": 0.189, "c": 0.031}, "volume_above_measured_percent": 2.8, "vCPU_hours": 0.9, "longest_run": "Our DFT code, r²SCAN single point with band energies (40 atoms, 24 k-points, bands at 68 k-points): 64 s on 16 vCPUs (AMD EPYC)"}, {"method": "r²SCAN", "program": "VASP 6.6.1", "values": {"volume": 27.46, "a": 14.764, "b": 17.778, "c": 4.185}, "minus_measured": {"volume": 0.78, "a": 0.144, "b": 0.204, "c": 0.031}, "volume_above_measured_percent": 2.9}, {"method": "r²SCAN+D3", "program": "our DFT code", "values": {"volume": 26.95, "a": 14.674, "b": 17.649, "c": 4.163}, "minus_measured": {"volume": 0.27, "a": 0.054, "b": 0.075, "c": 0.009}, "volume_above_measured_percent": 1.0, "vCPU_hours": 1.5, "longest_run": "Our DFT code, r²SCAN+D3 relaxation (40 atoms, 16 k-points, 6 steps): 89 s on 16 vCPUs (Intel Xeon)"}, {"method": "r²SCAN+D4", "program": "our DFT code", "values": {"volume": 27.15, "a": 14.71, "b": 17.695, "c": 4.172}, "minus_measured": {"volume": 0.47, "a": 0.09, "b": 0.121, "c": 0.018}, "volume_above_measured_percent": 1.7, "vCPU_hours": 1.1, "longest_run": "Our DFT code, r²SCAN+D4 single point (40 atoms, 48 k-points): 74 s on 16 vCPUs (Intel Xeon)"}, {"method": "r²SCAN+rVV10", "program": "our DFT code", "values": {"volume": 27.01, "a": 14.684, "b": 17.66, "c": 4.166}, "minus_measured": {"volume": 0.33, "a": 0.064, "b": 0.086, "c": 0.012}, "volume_above_measured_percent": 1.2, "vCPU_hours": 0.96, "longest_run": "Our DFT code, r²SCAN+rVV10 single point with band energies (40 atoms, 24 k-points, bands at 68 k-points): 71 s on 16 vCPUs (AMD EPYC)"}, {"method": "SCAN", "program": "VASP 6.6.1", "values": {"volume": 27.27, "a": 14.734, "b": 17.725, "c": 4.177}, "minus_measured": {"volume": 0.59, "a": 0.114, "b": 0.151, "c": 0.023}, "volume_above_measured_percent": 2.2}], "hybrid functionals": [{"method": "B3LYP", "program": "our DFT code", "values": {"volume": 28.69, "a": 15.006, "b": 18.04, "c": 4.24}, "minus_measured": {"volume": 2.01, "a": 0.386, "b": 0.466, "c": 0.086}, "volume_above_measured_percent": 7.5, "vCPU_hours": 4.0, "longest_run": "Our DFT code, B3LYP relaxation (40 atoms, 10 k-points, 6 steps): 5.0 min on 32 vCPUs (AMD EPYC)"}, {"method": "HSE06", "program": "our DFT code", "values": {"volume": 27.28, "a": 14.728, "b": 17.733, "c": 4.178}, "minus_measured": {"volume": 0.6, "a": 0.108, "b": 0.159, "c": 0.024}, "volume_above_measured_percent": 2.2, "vCPU_hours": 5.5, "longest_run": "Our DFT code, HSE06 relaxation (40 atoms, 10 k-points, 5 steps): 7.1 min on 32 vCPUs (Intel Xeon)"}, {"method": "HSE06+D3", "program": "our DFT code", "values": {"volume": 25.88, "a": 14.472, "b": 17.395, "c": 4.113}, "minus_measured": {"volume": -0.8, "a": -0.148, "b": -0.179, "c": -0.041}, "volume_above_measured_percent": -3.0, "vCPU_hours": 2.8, "longest_run": "Our DFT code, HSE06+D3 relaxation (40 atoms, 10 k-points, 5 steps): 2.7 min on 32 vCPUs (AMD EPYC)"}, {"method": "HSEsol", "program": "our DFT code", "values": {"volume": 26.44, "a": 14.572, "b": 17.527, "c": 4.141}, "minus_measured": {"volume": -0.24, "a": -0.048, "b": -0.047, "c": -0.013}, "volume_above_measured_percent": -0.9, "vCPU_hours": 34, "longest_run": "Our DFT code, HSEsol relaxation (40 atoms, 10 k-points, 6 steps): 56 min on 32 vCPUs (Intel Xeon)"}, {"method": "PBE0", "program": "our DFT code", "values": {"volume": 27.29, "a": 14.728, "b": 17.734, "c": 4.179}, "minus_measured": {"volume": 0.61, "a": 0.108, "b": 0.16, "c": 0.025}, "volume_above_measured_percent": 2.3, "vCPU_hours": 4.0, "longest_run": "Our DFT code, PBE0 relaxation (40 atoms, 10 k-points, 5 steps): 3.7 min on 32 vCPUs (AMD EPYC)"}, {"method": "r²SCAN0", "program": "our DFT code", "values": {"volume": 27.33, "a": 14.746, "b": 17.739, "c": 4.18}, "minus_measured": {"volume": 0.65, "a": 0.126, "b": 0.165, "c": 0.026}, "volume_above_measured_percent": 2.4, "vCPU_hours": 3.3, "longest_run": "Our DFT code, r²SCAN0 relaxation (40 atoms, 10 k-points, 5 steps): 3.1 min on 32 vCPUs (AMD EPYC)"}, {"method": "r²SCANh", "program": "our DFT code", "values": {"volume": 27.39, "a": 14.755, "b": 17.754, "c": 4.182}, "minus_measured": {"volume": 0.71, "a": 0.135, "b": 0.18, "c": 0.028}, "volume_above_measured_percent": 2.7, "vCPU_hours": 3.0, "longest_run": "Our DFT code, r²SCANh relaxation (40 atoms, 10 k-points, 4 steps): 2.1 min on 32 vCPUs (AMD EPYC)"}]}, "without_a_value": [{"methods": ["HSE06 in VASP"], "why": "It gave no result. The cell is over our size limit for HSE06 in VASP, which counts its volume, electrons and k-points."}, {"methods": ["r²SCAN in ABINIT"], "why": "It gave no result. Our own script stopped ABINIT's run of band energies, because its log had been silent for 30 minutes. But ABINIT logs only the first k-point of such a run, so it was probably still working. That is listed as an error, though the stop was ours."}, {"methods": ["revTPSS in VASP"], "why": "Our set-up doesn't run it."}, {"methods": ["MS2 in VASP"], "why": "It gave no result. It was stopped before it finished."}, {"methods": ["r²SCAN-L in VASP"], "why": "Our set-up doesn't run it."}, {"methods": ["OFR2 in VASP"], "why": "Our set-up doesn't run it."}]}